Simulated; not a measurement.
{"formula": "CoBr2", "space_group": "P-3m1", "property": "magnetic order and moments", "units": {"spin moment of Co": "μB"}, "notes": ["A real order can be non-collinear, or repeat over a longer distance than any of the few arrangements that are calculated.", "An ordered moment that is measured by neutrons includes the orbital part, and in an antiferromagnet is lowered by zero-point fluctuations of the spins, while a calculated one is the spin within a sphere.", "An atom's calculated moment is the spin within a sphere whose radius is about 0.4 of its shortest bond. That isn't what is measured: in an ionic crystal it leaves out part of the ion's spin, a tenth in one test. So no difference from a measured moment is worked out.", "A calculated order is given here only by its sort, so an antiferromagnetic one may have another pattern than the measured one.", "The measured volume is a single paper's, mostly at room temperature, and other papers' can differ from it by 1 or 2%.", "A ground state's magnetic order is among collinear orders.", "A ground state's spin moment of Co is of the spin within an atomic sphere.", "A hybrid's magnetic order is among a few collinear orders from r²SCAN's search.", "The starting structure is a calculated one from the Materials Project, with 3 atoms in the primitive cell.", "The ground states with a U are in r²SCAN+U+rVV10 (U = 2.3 eV on Co) and PBE+U (U = 3.32 eV on Co).", "Each ground state has the lowest of a few collinear magnetic orders, which needn't be the real crystal's.", "A method without structure_from relaxed the crystal itself. Its time sums all of its runs on this crystal, with any search of magnetic orders. A method with structure_from starts from that ground state, whose runs its time leaves out, and so does one with relaxed_again_from, which then relaxes the crystal by its own method. Runs on elements and free atoms, which many crystals share, are mostly left out too. Machines differ, so like runs' times can differ severalfold. K-points are counted before symmetry."], "caution": "Some of these results are doubtful; see the notes after them.", "measured": [{"quantity": "magnetic order", "value": "antiferromagnetic", "conditions": "with ferromagnetic layers stacked antiferromagnetically, by neutron diffraction, at low temperature", "source": "quoted by McGuire, arXiv:1704.08225, 2017"}, {"quantity": "ordered moment of Co", "value": 2.8, "conditions": "by neutron diffraction", "source": "quoted by McGuire, arXiv:1704.08225, 2017"}], "calculated": {"the local density approximation": [{"method": "LDA", "program": "our DFT code", "notes": ["The ground state's runs didn't search the filling of the open d or f shell, so a state of lower energy, perhaps with a gap, may have been missed."], "values": {"magnetic order": "ferrimagnetic", "spin moment of Co": 1.55}, "volume_above_measured_percent": -18.2, "vCPU_hours": 8.9, "longest_run": "Our DFT code, LDA relaxation (6 atoms, 324 k-points, spin-polarised, 21 steps): 13 min on 16 vCPUs (Intel Xeon)", "notes_on_the_results": {"notes": ["Its ground state is ferrimagnetic by opposed spins, unequal in size or number, on sites that are all alike in the starting structure."]}}], "GGAs": [{"method": "BLYP", "program": "our DFT code", "caution": "Some of these results are doubtful; see the notes after them.", "values": {"magnetic order": "antiferromagnetic", "spin moment of Co": 2.45}, "volume_above_measured_percent": 86.7, "vCPU_hours": 2.1, "longest_run": "Our DFT code, BLYP relaxation, unconverged (3 atoms, 288 k-points, spin-polarised, 30 steps): 2.1 min on 4 vCPUs (Intel Xeon)"}, {"method": "PBE", "program": "VASP 6.6.1", "values": {"magnetic order": "antiferromagnetic", "spin moment of Co": 2.43}, "volume_above_measured_percent": 15.5}, {"method": "PBE", "program": "our DFT code", "values": {"magnetic order": "antiferromagnetic", "spin moment of Co": 2.43}, "volume_above_measured_percent": 15.7, "vCPU_hours": 1.1, "longest_run": "Our DFT code, PBE relaxation (3 atoms, 288 k-points, spin-polarised, 13 steps): 85 s on 4 vCPUs (Intel Xeon)"}, {"method": "PBEsol", "program": "our DFT code", "caution": "Some of these results are doubtful; see the notes after them.", "values": {"magnetic order": "antiferromagnetic", "spin moment of Co": 2.33}, "volume_above_measured_percent": -4.9, "vCPU_hours": 19, "longest_run": "Our DFT code, PBEsol relaxation (12 atoms, 1,152 k-points, spin-polarised, 2 steps): 21 min on 16 vCPUs (Intel Xeon)", "notes_on_the_results": {"notes": ["Its relaxed structure has space group P2_1/m.", "The order that is lowest in the list ends 73 meV per Co above this one. It seems to lack the change of structure that this one has. So that difference may be no coupling of the spins, and the pattern of the opposed spins is in doubt."]}}, {"method": "PBEsol", "program": "VASP 6.6.1", "caution": "Some of these results are doubtful; see the notes after them.", "values": {"magnetic order": "antiferromagnetic", "spin moment of Co": 2.33}, "volume_above_measured_percent": -5.0, "notes_on_the_results": {"notes": ["Its relaxed structure has space group P2_1/m.", "The order that is lowest in the list ends 71 meV per Co above this one. It seems to lack the change of structure that this one has. So that difference may be no coupling of the spins, and the pattern of the opposed spins is in doubt."]}}, {"method": "revPBE", "program": "our DFT code", "caution": "Some of these results are doubtful; see the notes after them.", "values": {"magnetic order": "antiferromagnetic", "spin moment of Co": 2.48}, "volume_above_measured_percent": 44.0, "vCPU_hours": 0.94, "longest_run": "Our DFT code, revPBE relaxation (3 atoms, 288 k-points, spin-polarised, 21 steps): 83 s on 4 vCPUs (Intel Xeon)"}, {"method": "RPBE", "program": "our DFT code", "caution": "Some of these results are doubtful; see the notes after them.", "values": {"magnetic order": "antiferromagnetic", "spin moment of Co": 2.5}, "volume_above_measured_percent": 32.7, "vCPU_hours": 2.1, "longest_run": "Our DFT code, RPBE relaxation (12 atoms, 144 k-points, spin-polarised, 4 steps): 4.4 min on 16 vCPUs (Intel Xeon)"}], "GGAs with dispersion forces": [{"method": "BEEF-vdW", "program": "VASP 6.6.1", "values": {"magnetic order": "antiferromagnetic", "spin moment of Co": 2.5}, "volume_above_measured_percent": 8.9}, {"method": "optB86b-vdW", "program": "VASP 6.6.1", "values": {"magnetic order": "antiferromagnetic", "spin moment of Co": 2.43}, "volume_above_measured_percent": -4.7}, {"method": "optB88-vdW", "program": "VASP 6.6.1", "values": {"magnetic order": "antiferromagnetic", "spin moment of Co": 2.44}, "volume_above_measured_percent": -2.4}, {"method": "PBE+D3", "program": "our DFT code", "caution": "Some of these results are doubtful; see the notes after them.", "values": {"magnetic order": "antiferromagnetic", "spin moment of Co": 2.45}, "volume_above_measured_percent": -4.4, "vCPU_hours": 1.3, "longest_run": "Our DFT code, PBE+D3 relaxation (12 atoms, 72 k-points, spin-polarised, 20 steps): 3.3 min on 16 vCPUs (Intel Xeon)"}, {"method": "rev-vdW-DF2", "program": "VASP 6.6.1", "values": {"magnetic order": "antiferromagnetic", "spin moment of Co": 2.43}, "volume_above_measured_percent": -4.6}, {"method": "revPBE+D3", "program": "our DFT code", "caution": "Some of these results are doubtful; see the notes after them.", "values": {"magnetic order": "antiferromagnetic", "spin moment of Co": 2.46}, "volume_above_measured_percent": -5.9, "vCPU_hours": 0.33, "longest_run": "Our DFT code, revPBE+D3 single point with band energies (6 atoms, 400 k-points, bands at 116 k-points, spin-polarised): 39 s on 4 vCPUs (Intel Xeon)"}, {"method": "rVV10", "program": "VASP 6.6.1", "qualified_as": {"magnetic order": "its energy against the other sort of order wasn't established"}, "values": {"magnetic order": "antiferromagnetic", "spin moment of Co": 2.42}, "volume_above_measured_percent": -0.7}, {"method": "vdW-DF-cx", "program": "VASP 6.6.1", "notes": ["The ground state's runs didn't search the filling of the open d or f shell, so a state of lower energy, perhaps with a gap, may have been missed."], "values": {"magnetic order": "antiferromagnetic", "spin moment of Co": 2.42}, "volume_above_measured_percent": -6.6}, {"method": "vdW-DF2", "program": "VASP 6.6.1", "values": {"magnetic order": "antiferromagnetic", "spin moment of Co": 2.46}, "volume_above_measured_percent": 9.6}, {"method": "vdW-DF3-opt2", "program": "VASP 6.6.1", "values": {"magnetic order": "antiferromagnetic", "spin moment of Co": 2.42}, "volume_above_measured_percent": -6.1}], "meta-GGAs": [{"method": "LAK", "program": "VASP 6.6.1", "qualified_as": {"magnetic order": "undecided"}, "values": {"magnetic order": "antiferromagnetic", "spin moment of Co": 2.63}, "volume_above_measured_percent": 5.2}, {"method": "MS2", "program": "VASP 6.6.1", "values": {"magnetic order": "antiferromagnetic", "spin moment of Co": 2.58}, "volume_above_measured_percent": 6.1}, {"method": "revTPSS", "program": "VASP 6.6.1", "caution": "Some of these results are doubtful; see the notes after them.", "values": {"magnetic order": "antiferromagnetic", "spin moment of Co": 2.53}, "volume_above_measured_percent": 26.1}, {"method": "r²SCAN", "program": "our DFT code", "values": {"magnetic order": "antiferromagnetic", "spin moment of Co": 2.59}, "volume_above_measured_percent": 3.8, "vCPU_hours": 0.53, "longest_run": "Our DFT code, r²SCAN relaxation (6 atoms, 288 k-points, spin-polarised, 6 steps): 68 s on 16 vCPUs (Intel Xeon)"}, {"method": "r²SCAN", "program": "VASP 6.6.1", "values": {"magnetic order": "antiferromagnetic", "spin moment of Co": 2.59}, "volume_above_measured_percent": 4.5}, {"method": "r²SCAN", "program": "ABINIT 10.8.3", "qualified_as": {"magnetic order": "undecided"}, "values": {"magnetic order": "ferromagnetic", "spin moment of Co": 2.59}, "volume_above_measured_percent": 4.8}, {"method": "r²SCAN+D3", "program": "our DFT code", "caution": "Some of these results are doubtful; see the notes after them.", "values": {"magnetic order": "antiferromagnetic", "spin moment of Co": 2.58}, "volume_above_measured_percent": -1.6, "vCPU_hours": 0.46, "longest_run": "Our DFT code, r²SCAN+D3 relaxation (3 atoms, 144 k-points, spin-polarised, 11 steps): 83 s on 4 vCPUs (Intel Xeon)"}, {"method": "r²SCAN+D4", "program": "our DFT code", "values": {"magnetic order": "antiferromagnetic", "spin moment of Co": 2.58}, "volume_above_measured_percent": -0.5, "vCPU_hours": 0.5, "longest_run": "Our DFT code, r²SCAN+D4 single point (12 atoms, 48 k-points, spin-polarised, light settings): 48 s on 4 vCPUs (Intel Xeon)"}, {"method": "r²SCAN+rVV10", "program": "our DFT code", "values": {"magnetic order": "antiferromagnetic", "spin moment of Co": 2.58}, "volume_above_measured_percent": -2.2, "vCPU_hours": 0.56, "longest_run": "Our DFT code, r²SCAN+rVV10 relaxation (3 atoms, 144 k-points, spin-polarised, 11 steps): 64 s on 4 vCPUs (Intel Xeon)"}], "functionals with a Hubbard U": [{"method": "PBE+U", "program": "our DFT code", "values": {"magnetic order": "antiferromagnetic", "spin moment of Co": 2.61}, "volume_above_measured_percent": 20.3, "vCPU_hours": 1.4, "longest_run": "Our DFT code, PBE+U relaxation (3 atoms, 243 k-points, spin-polarised, 26 steps): 2.9 min on 4 vCPUs (Intel Xeon)"}, {"method": "r²SCAN+U+rVV10", "program": "our DFT code", "values": {"magnetic order": "antiferromagnetic", "spin moment of Co": 2.67}, "volume_above_measured_percent": -0.2, "vCPU_hours": 7.3, "longest_run": "Our DFT code, r²SCAN+U+rVV10 relaxation (3 atoms, 600 k-points, spin-polarised, 20 steps): 18 min on 16 vCPUs (Intel Xeon)"}, {"method": "PBEsol with its own U and V", "program": "our DFT code", "structure_from": "r²SCAN+U+rVV10", "calculation": "linear response for U and V", "magnetic_order_of_its_ground_state": "antiferromagnetic", "values": {"spin moment of Co": 2.67}, "vCPU_hours": 0.15, "longest_run": "Our DFT code, PBEsol+U+V self-consistent Hubbard parameters by DFPT with ground states and bands (6 atoms, 9 k-points, 16-point q-mesh, spin-polarised): 2.3 min on 4 vCPUs (Intel Xeon)"}, {"method": "r²SCAN with its own U and V", "program": "our DFT code", "structure_from": "r²SCAN+U+rVV10", "calculation": "linear response for U and V in r²SCAN", "magnetic_order_of_its_ground_state": "antiferromagnetic", "values": {"spin moment of Co": 2.75}, "vCPU_hours": 4.3, "longest_run": "Our DFT code, r²SCAN+U+V self-consistent Hubbard parameters by finite-difference linear response in the cell and a supercell, with ground states and bands (48 atoms, 4 k-points, spin-polarised): 16 min on 16 vCPUs (Intel Xeon)"}], "hybrid functionals": [{"method": "B3LYP", "program": "our DFT code", "qualified_as": {"magnetic order": "undecided"}, "caution": "Some of these results are doubtful; see the notes after them.", "values": {"magnetic order": "ferromagnetic", "spin moment of Co": 2.65}, "volume_above_measured_percent": 56.7, "vCPU_hours": 6.1, "longest_run": "Our DFT code, B3LYP relaxation (6 atoms, 36 k-points, spin-polarised, 19 steps): 9.3 min on 16 vCPUs (Intel Xeon)"}, {"method": "HSE06", "program": "our DFT code", "qualified_as": {"magnetic order": "undecided"}, "values": {"magnetic order": "antiferromagnetic", "spin moment of Co": 2.68}, "volume_above_measured_percent": 15.3, "vCPU_hours": 4.5, "longest_run": "Our DFT code, HSE06 relaxation (6 atoms, 36 k-points, spin-polarised, 10 steps): 3.0 min on 16 vCPUs (Intel Xeon)"}, {"method": "HSE06+D3", "program": "our DFT code", "caution": "Some of these results are doubtful; see the notes after them.", "values": {"magnetic order": "antiferromagnetic", "spin moment of Co": 2.67}, "volume_above_measured_percent": -3.4, "vCPU_hours": 3.5, "longest_run": "Our DFT code, HSE06+D3 relaxation (6 atoms, 50 k-points, spin-polarised, 6 steps): 4.7 min on 16 vCPUs (Intel Xeon)"}, {"method": "HSEsol", "program": "our DFT code", "qualified_as": {"magnetic order": "undecided"}, "values": {"magnetic order": "antiferromagnetic", "spin moment of Co": 2.65}, "volume_above_measured_percent": 3.0, "vCPU_hours": 3.9, "longest_run": "Our DFT code, HSEsol relaxation (6 atoms, 36 k-points, spin-polarised, 7 steps): 6.0 min on 16 vCPUs (Intel Xeon)"}, {"method": "PBE0", "program": "our DFT code", "qualified_as": {"magnetic order": "undecided"}, "values": {"magnetic order": "antiferromagnetic", "spin moment of Co": 2.68}, "volume_above_measured_percent": 15.4, "vCPU_hours": 9.9, "longest_run": "Our DFT code, PBE0 relaxation (3 atoms, 72 k-points, spin-polarised, 13 steps): 24 min on 16 vCPUs (Intel Xeon)"}, {"method": "r²SCAN0", "program": "our DFT code", "qualified_as": {"magnetic order": "undecided"}, "values": {"magnetic order": "antiferromagnetic", "spin moment of Co": 2.73}, "volume_above_measured_percent": 5.8, "vCPU_hours": 3.3, "longest_run": "Our DFT code, r²SCAN0 relaxation (3 atoms, 72 k-points, spin-polarised, 7 steps): 2.6 min on 16 vCPUs (Intel Xeon)"}, {"method": "r²SCANh", "program": "our DFT code", "values": {"magnetic order": "antiferromagnetic", "spin moment of Co": 2.65}, "volume_above_measured_percent": 4.7, "vCPU_hours": 3.6, "longest_run": "Our DFT code, r²SCANh relaxation (6 atoms, 36 k-points, spin-polarised, 5 steps): 4.8 min on 16 vCPUs (Intel Xeon)"}]}, "without_a_value": [{"methods": ["AM05 in VASP", "r²SCAN-L in VASP"], "why": "It gave no result. The electrons did not reach self-consistency."}, {"methods": ["SCAN in VASP"], "why": "Our set-up doesn't run it."}, {"methods": ["OFR2 in VASP"], "why": "It gave no result. The electrons settled in another state when the bands were calculated."}], "notes_on_the_results": {"notes_on_several_methods": [{"methods": ["BLYP", "revPBE", "revTPSS", "B3LYP"], "note": "Its relaxation moved far from the starting structure, so its bonding may differ from the real crystal's."}, {"methods": ["BLYP", "revPBE", "RPBE", "revTPSS", "B3LYP"], "note": "Its layers, chains or molecules are all but unbound in this functional, so its volume probably depends on where the relaxation stopped."}, {"methods": ["PBE+D3", "revPBE+D3", "r²SCAN+D3", "HSE06+D3"], "note": "D3's coefficients change steeply with this crystal's size, which may have given it a false cell, energy, modulus or magnetic order."}]}}